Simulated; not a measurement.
{"formula": "CuI", "space_group": "F-43m", "property": "optical phonons", "units": {"highest phonon at Γ without LO–TO splitting": "cm⁻¹"}, "notes": ["A measured frequency includes anharmonicity, which a harmonic one leaves out, and a mode that the measurement doesn't see can lie higher.", "The starting structure is a measured one from the Crystallography Open Database, with 2 atoms in the primitive cell.", "A method without structure_from relaxed the crystal itself. Its time sums all of its runs on this crystal, with any search of magnetic orders. A method with structure_from starts from that ground state, whose runs its time leaves out, and so does one with relaxed_again_from, which then relaxes the crystal by its own method. Runs on elements and free atoms, which many crystals share, are mostly left out too. Machines differ, so like runs' times can differ severalfold. K-points are counted before symmetry."], "measured": [{"quantity": "highest zone-centre phonon that isn't an LO mode", "value": 133, "conditions": "at about 10 K, by Raman scattering, on a single crystal", "source": "Hildebrandt et al., arXiv:2305.18931, 2023"}], "calculated": {"learned potentials": [{"method": "PET-MAD, harmonic, on a structure that the potential relaxed and DFT didn't", "program": "the learned potential PET-MAD", "relaxed_again_from": "r²SCAN+rVV10", "calculation": "harmonic phonons in a learned potential", "values": {"highest phonon at Γ without LO–TO splitting": 135}, "minus_measured": {"highest phonon at Γ without LO–TO splitting": 2}, "vCPU_hours": 0.026, "longest_run": "phonopy, phonon spectrum and thermal properties from given force constants (2 atoms): 2 s on 4 vCPUs (AMD EPYC)"}, {"method": "PET-OMAD, harmonic, on a structure that the potential relaxed and DFT didn't", "program": "the learned potential PET-OMAD", "relaxed_again_from": "r²SCAN+rVV10", "calculation": "harmonic phonons in a learned potential", "values": {"highest phonon at Γ without LO–TO splitting": 144}, "minus_measured": {"highest phonon at Γ without LO–TO splitting": 11}, "vCPU_hours": 0.018, "longest_run": "phonopy, phonon dispersion from given force constants (2 atoms): 2 s on 4 vCPUs (AMD EPYC)"}, {"method": "PET-OMat, harmonic, on a structure that the potential relaxed and DFT didn't", "program": "the learned potential PET-OMat", "relaxed_again_from": "r²SCAN+rVV10", "calculation": "harmonic phonons in a learned potential", "values": {"highest phonon at Γ without LO–TO splitting": 124}, "minus_measured": {"highest phonon at Γ without LO–TO splitting": -9}, "vCPU_hours": 0.02, "longest_run": "phonopy, phonon spectrum and thermal properties from given force constants (2 atoms): 2 s on 4 vCPUs (AMD EPYC)"}], "the local density approximation": [{"method": "LDA", "program": "our DFT code", "structure_from": "LDA", "calculation": "lattice dynamics at Γ", "values": {"highest phonon at Γ without LO–TO splitting": 155}, "minus_measured": {"highest phonon at Γ without LO–TO splitting": 22}, "vCPU_hours": 0.0056, "longest_run": "Our DFT code, LDA DFPT Γ-point phonons with their ground state (2 atoms, 432 k-points): 5 s on 4 vCPUs (Intel Xeon)"}], "GGAs": [{"method": "AM05", "program": "VASP 6.6.1", "structure_from": "AM05", "calculation": "lattice dynamics at Γ", "values": {"highest phonon at Γ without LO–TO splitting": 137}, "minus_measured": {"highest phonon at Γ without LO–TO splitting": 4}}, {"method": "BLYP", "program": "our DFT code", "structure_from": "BLYP", "calculation": "lattice dynamics at Γ", "values": {"highest phonon at Γ without LO–TO splitting": 96.5}, "minus_measured": {"highest phonon at Γ without LO–TO splitting": -36.5}, "vCPU_hours": 0.0056, "longest_run": "Our DFT code, BLYP DFPT Γ-point phonons with their ground state (2 atoms, 7×7×7 k-mesh): 5 s on 4 vCPUs (Intel Xeon)"}, {"method": "PBE", "program": "our DFT code", "structure_from": "PBE", "calculation": "lattice dynamics at Γ", "values": {"highest phonon at Γ without LO–TO splitting": 122}, "minus_measured": {"highest phonon at Γ without LO–TO splitting": -11}, "vCPU_hours": 0.0044, "longest_run": "Our DFT code, PBE DFPT Γ-point phonons with their ground state (2 atoms, 7×7×7 k-mesh): 4 s on 4 vCPUs (Intel Xeon)"}, {"method": "PBEsol", "program": "our DFT code", "structure_from": "PBEsol", "calculation": "lattice dynamics at Γ", "values": {"highest phonon at Γ without LO–TO splitting": 144}, "minus_measured": {"highest phonon at Γ without LO–TO splitting": 11}, "vCPU_hours": 0.0056, "longest_run": "Our DFT code, PBEsol DFPT Γ-point phonons with their ground state (2 atoms, 432 k-points): 5 s on 4 vCPUs (Intel Xeon)"}, {"method": "revPBE", "program": "our DFT code", "structure_from": "revPBE", "calculation": "lattice dynamics at Γ", "values": {"highest phonon at Γ without LO–TO splitting": 109}, "minus_measured": {"highest phonon at Γ without LO–TO splitting": -24}, "vCPU_hours": 0.0067, "longest_run": "Our DFT code, revPBE DFPT Γ-point phonons with their ground state (2 atoms, 7×7×7 k-mesh): 6 s on 4 vCPUs (Intel Xeon)"}, {"method": "RPBE", "program": "our DFT code", "structure_from": "RPBE", "calculation": "lattice dynamics at Γ", "values": {"highest phonon at Γ without LO–TO splitting": 104}, "minus_measured": {"highest phonon at Γ without LO–TO splitting": -29}, "vCPU_hours": 0.0067, "longest_run": "Our DFT code, RPBE DFPT Γ-point phonons with their ground state (2 atoms, 7×7×7 k-mesh): 6 s on 4 vCPUs (Intel Xeon)"}], "GGAs with dispersion forces": [{"method": "BEEF-vdW", "program": "VASP 6.6.1", "structure_from": "BEEF-vdW", "calculation": "lattice dynamics at Γ", "values": {"highest phonon at Γ without LO–TO splitting": 107}, "minus_measured": {"highest phonon at Γ without LO–TO splitting": -26}}, {"method": "optB86b-vdW", "program": "VASP 6.6.1", "structure_from": "optB86b-vdW", "calculation": "lattice dynamics at Γ", "values": {"highest phonon at Γ without LO–TO splitting": 132}, "minus_measured": {"highest phonon at Γ without LO–TO splitting": -1}}, {"method": "optB88-vdW", "program": "VASP 6.6.1", "structure_from": "optB88-vdW", "calculation": "lattice dynamics at Γ", "values": {"highest phonon at Γ without LO–TO splitting": 125}, "minus_measured": {"highest phonon at Γ without LO–TO splitting": -8}}, {"method": "PBE+D3", "program": "our DFT code", "structure_from": "PBE+D3", "calculation": "lattice dynamics at Γ", "values": {"highest phonon at Γ without LO–TO splitting": 143}, "minus_measured": {"highest phonon at Γ without LO–TO splitting": 10}, "vCPU_hours": 0.0044, "longest_run": "Our DFT code, PBE+D3 DFPT Γ-point phonons with their ground state (2 atoms, 432 k-points): 4 s on 4 vCPUs (Intel Xeon)"}, {"method": "rev-vdW-DF2", "program": "VASP 6.6.1", "structure_from": "rev-vdW-DF2", "calculation": "lattice dynamics at Γ", "values": {"highest phonon at Γ without LO–TO splitting": 130}, "minus_measured": {"highest phonon at Γ without LO–TO splitting": -3}}, {"method": "revPBE+D3", "program": "our DFT code", "structure_from": "revPBE+D3", "calculation": "lattice dynamics at Γ", "values": {"highest phonon at Γ without LO–TO splitting": 151}, "minus_measured": {"highest phonon at Γ without LO–TO splitting": 18}, "vCPU_hours": 0.0067, "longest_run": "Our DFT code, revPBE+D3 DFPT Γ-point phonons with their ground state (2 atoms, 432 k-points): 6 s on 4 vCPUs (Intel Xeon)"}, {"method": "rVV10", "program": "VASP 6.6.1", "structure_from": "rVV10", "calculation": "lattice dynamics at Γ", "values": {"highest phonon at Γ without LO–TO splitting": 124}, "minus_measured": {"highest phonon at Γ without LO–TO splitting": -9}}, {"method": "vdW-DF-cx", "program": "VASP 6.6.1", "structure_from": "vdW-DF-cx", "calculation": "lattice dynamics at Γ", "values": {"highest phonon at Γ without LO–TO splitting": 139}, "minus_measured": {"highest phonon at Γ without LO–TO splitting": 6}}, {"method": "vdW-DF2", "program": "VASP 6.6.1", "structure_from": "vdW-DF2", "calculation": "lattice dynamics at Γ", "values": {"highest phonon at Γ without LO–TO splitting": 93.1}, "minus_measured": {"highest phonon at Γ without LO–TO splitting": -39.9}}, {"method": "vdW-DF3-opt2", "program": "VASP 6.6.1", "structure_from": "vdW-DF3-opt2", "calculation": "lattice dynamics at Γ", "values": {"highest phonon at Γ without LO–TO splitting": 133}, "minus_measured": {"highest phonon at Γ without LO–TO splitting": 0}}], "meta-GGAs": [{"method": "LAK", "program": "VASP 6.6.1", "structure_from": "LAK", "calculation": "lattice dynamics at Γ", "values": {"highest phonon at Γ without LO–TO splitting": 108}, "minus_measured": {"highest phonon at Γ without LO–TO splitting": -25}}, {"method": "MS2", "program": "VASP 6.6.1", "structure_from": "MS2", "calculation": "lattice dynamics at Γ", "values": {"highest phonon at Γ without LO–TO splitting": 134}, "minus_measured": {"highest phonon at Γ without LO–TO splitting": 1}}, {"method": "OFR2", "program": "VASP 6.6.1", "structure_from": "OFR2", "calculation": "lattice dynamics at Γ", "values": {"highest phonon at Γ without LO–TO splitting": 142}, "minus_measured": {"highest phonon at Γ without LO–TO splitting": 9}}, {"method": "revTPSS", "program": "VASP 6.6.1", "structure_from": "revTPSS", "calculation": "lattice dynamics at Γ", "values": {"highest phonon at Γ without LO–TO splitting": 130}, "minus_measured": {"highest phonon at Γ without LO–TO splitting": -3}}, {"method": "r²SCAN", "program": "our DFT code", "structure_from": "r²SCAN", "calculation": "lattice dynamics at Γ", "values": {"highest phonon at Γ without LO–TO splitting": 130}, "minus_measured": {"highest phonon at Γ without LO–TO splitting": -3}, "vCPU_hours": 0.016, "longest_run": "Our DFT code, r²SCAN DFPT Γ-point phonons with their ground state (2 atoms, 7×7×7 k-mesh): 14 s on 4 vCPUs (Intel Xeon)"}, {"method": "r²SCAN+D3", "program": "our DFT code", "structure_from": "r²SCAN+D3", "calculation": "lattice dynamics at Γ", "values": {"highest phonon at Γ without LO–TO splitting": 138}, "minus_measured": {"highest phonon at Γ without LO–TO splitting": 5}, "vCPU_hours": 0.014, "longest_run": "Our DFT code, r²SCAN+D3 DFPT Γ-point phonons with their ground state (2 atoms, 7×7×7 k-mesh): 13 s on 4 vCPUs (Intel Xeon)"}, {"method": "r²SCAN+D4", "program": "our DFT code", "structure_from": "r²SCAN+D4", "calculation": "lattice dynamics at Γ", "values": {"highest phonon at Γ without LO–TO splitting": 136}, "minus_measured": {"highest phonon at Γ without LO–TO splitting": 3}, "vCPU_hours": 0.03, "longest_run": "Our DFT code, r²SCAN+D4 finite-difference Γ-point phonons with their ground state (2 atoms, 7×7×7 k-mesh): 27 s on 4 vCPUs (Intel Xeon)"}, {"method": "r²SCAN+rVV10", "program": "our DFT code", "structure_from": "r²SCAN+rVV10", "calculation": "lattice dynamics at Γ", "values": {"highest phonon at Γ without LO–TO splitting": 138}, "minus_measured": {"highest phonon at Γ without LO–TO splitting": 5}, "vCPU_hours": 0.019, "longest_run": "Our DFT code, r²SCAN+rVV10 finite-difference Γ-point phonons with their ground state (2 atoms, 7×7×7 k-mesh): 17 s on 4 vCPUs (Intel Xeon)"}, {"method": "SCAN", "program": "VASP 6.6.1", "structure_from": "SCAN", "calculation": "lattice dynamics at Γ", "values": {"highest phonon at Γ without LO–TO splitting": 125}, "minus_measured": {"highest phonon at Γ without LO–TO splitting": -8}}], "hybrid functionals": [{"method": "B3LYP", "program": "our DFT code", "structure_from": "B3LYP", "calculation": "lattice dynamics at Γ", "values": {"highest phonon at Γ without LO–TO splitting": 103}, "minus_measured": {"highest phonon at Γ without LO–TO splitting": -30}, "vCPU_hours": 0.36, "longest_run": "Our DFT code, B3LYP DFPT Γ-point phonons with their ground state (2 atoms, 7×7×7 k-mesh): 82 s on 16 vCPUs (Intel Xeon)"}, {"method": "HSE06", "program": "our DFT code", "structure_from": "HSE06", "calculation": "lattice dynamics at Γ", "values": {"highest phonon at Γ without LO–TO splitting": 122}, "minus_measured": {"highest phonon at Γ without LO–TO splitting": -11}, "vCPU_hours": 0.37, "longest_run": "Our DFT code, HSE06 DFPT Γ-point phonons with their ground state (2 atoms, 7×7×7 k-mesh): 84 s on 16 vCPUs (Intel Xeon)"}, {"method": "HSE06+D3", "program": "our DFT code", "structure_from": "HSE06+D3", "calculation": "lattice dynamics at Γ", "values": {"highest phonon at Γ without LO–TO splitting": 146}, "minus_measured": {"highest phonon at Γ without LO–TO splitting": 13}, "vCPU_hours": 0.32, "longest_run": "Our DFT code, HSE06+D3 DFPT Γ-point phonons with their ground state (2 atoms, 7×7×7 k-mesh): 71 s on 16 vCPUs (Intel Xeon)"}, {"method": "HSEsol", "program": "our DFT code", "structure_from": "HSEsol", "calculation": "lattice dynamics at Γ", "values": {"highest phonon at Γ without LO–TO splitting": 137}, "minus_measured": {"highest phonon at Γ without LO–TO splitting": 4}, "vCPU_hours": 0.22, "longest_run": "Our DFT code, HSEsol DFPT Γ-point phonons with their ground state (2 atoms, 7×7×7 k-mesh): 49 s on 16 vCPUs (Intel Xeon)"}, {"method": "PBE0", "program": "our DFT code", "structure_from": "PBE0", "calculation": "lattice dynamics at Γ", "values": {"highest phonon at Γ without LO–TO splitting": 123}, "minus_measured": {"highest phonon at Γ without LO–TO splitting": -10}, "vCPU_hours": 0.32, "longest_run": "Our DFT code, PBE0 DFPT Γ-point phonons with their ground state (2 atoms, 7×7×7 k-mesh): 72 s on 16 vCPUs (Intel Xeon)"}, {"method": "r²SCAN0", "program": "our DFT code", "structure_from": "r²SCAN0", "calculation": "lattice dynamics at Γ", "values": {"highest phonon at Γ without LO–TO splitting": 126}, "minus_measured": {"highest phonon at Γ without LO–TO splitting": -7}, "vCPU_hours": 0.34, "longest_run": "Our DFT code, r²SCAN0 DFPT Γ-point phonons with their ground state (2 atoms, 7×7×7 k-mesh): 76 s on 16 vCPUs (Intel Xeon)"}, {"method": "r²SCANh", "program": "our DFT code", "structure_from": "r²SCANh", "calculation": "lattice dynamics at Γ", "values": {"highest phonon at Γ without LO–TO splitting": 128}, "minus_measured": {"highest phonon at Γ without LO–TO splitting": -5}, "vCPU_hours": 0.24, "longest_run": "Our DFT code, r²SCANh DFPT Γ-point phonons with their ground state (2 atoms, 7×7×7 k-mesh): 53 s on 16 vCPUs (Intel Xeon)"}]}, "without_a_value": [{"methods": ["lattice dynamics at Γ, on r²SCAN-L in VASP"], "why": "It gave no result. The electrons did not reach self-consistency in VASP."}]}